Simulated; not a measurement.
{"formula": "YIr2", "space_group": "Fd-3m", "property": "cell", "units": {"volume": "Å³ per atom", "a": "Å"}, "notes": ["The measured volume is a single paper's, mostly at room temperature, and other papers' can differ from it by 1 or 2%.", "A calculated cell leaves out zero-point and thermal expansion, unless its method names them.", "The starting structure is a measured one from the Crystallography Open Database, with 6 atoms in the primitive cell.", "A method without structure_from relaxed the crystal itself. Its time sums all of its runs on this crystal, with any search of magnetic orders. A method with structure_from starts from that ground state, whose runs its time leaves out, and so does one with relaxed_again_from, which then relaxes the crystal by its own method. Runs on elements and free atoms, which many crystals share, are mostly left out too. Machines differ, so like runs' times can differ severalfold. K-points are counted before symmetry."], "measured": [{"quantity": "volume", "value": 17.58, "conditions": "at an unlisted temperature", "source": "Compton and Matthias, Acta Crystallographica 12, 651, 1959; COD 2310885"}, {"quantity": "a", "value": 7.5, "conditions": "at an unlisted temperature", "source": "Compton and Matthias, Acta Crystallographica 12, 651, 1959; COD 2310885"}], "calculated": {"learned potentials": [{"method": "MACE-MPA-0 (a learned potential that was trained on PBE), at its own relaxed structure and not DFT's", "program": "UPET 0.3.1; MACE 0.3.16; ASE 3.30", "calculation": "a look by learned potentials", "values": {"volume": 18.18}, "minus_measured": {"volume": 0.6}, "vCPU_hours": 0.21, "longest_run": "The learned potentials MACE-MPA-0, PET-MAD, PET-OMat and PET-OMATPES, relaxation in each (24 atoms): 27 s on 4 vCPUs (AMD EPYC)", "time_is_shared_with": ["PET-MAD", "PET-OMATPES", "PET-OMat"]}, {"method": "PET-MAD (a learned potential that was trained on r²SCAN), at its own relaxed structure and not DFT's", "program": "UPET 0.3.1; MACE 0.3.16; ASE 3.30", "calculation": "a look by learned potentials", "values": {"volume": 17.94}, "minus_measured": {"volume": 0.36}, "vCPU_hours": 0.21, "longest_run": "The learned potentials MACE-MPA-0, PET-MAD, PET-OMat and PET-OMATPES, relaxation in each (24 atoms): 27 s on 4 vCPUs (AMD EPYC)", "time_is_shared_with": ["PET-OMATPES", "PET-OMat", "MACE-MPA-0"]}, {"method": "PET-OMat (a learned potential that was trained on PBE), at its own relaxed structure and not DFT's", "program": "UPET 0.3.1; MACE 0.3.16; ASE 3.30", "calculation": "a look by learned potentials", "values": {"volume": 18.14}, "minus_measured": {"volume": 0.56}, "vCPU_hours": 0.21, "longest_run": "The learned potentials MACE-MPA-0, PET-MAD, PET-OMat and PET-OMATPES, relaxation in each (24 atoms): 27 s on 4 vCPUs (AMD EPYC)", "time_is_shared_with": ["PET-MAD", "PET-OMATPES", "MACE-MPA-0"]}, {"method": "PET-OMATPES (a learned potential that was trained on r²SCAN), at its own relaxed structure and not DFT's", "program": "UPET 0.3.1; MACE 0.3.16; ASE 3.30", "calculation": "a look by learned potentials", "values": {"volume": 17.91}, "minus_measured": {"volume": 0.33}, "vCPU_hours": 0.21, "longest_run": "The learned potentials MACE-MPA-0, PET-MAD, PET-OMat and PET-OMATPES, relaxation in each (24 atoms): 27 s on 4 vCPUs (AMD EPYC)", "time_is_shared_with": ["PET-MAD", "PET-OMat", "MACE-MPA-0"]}], "the local density approximation": [{"method": "LDA", "program": "our DFT code", "values": {"volume": 17.19, "a": 7.444}, "minus_measured": {"volume": -0.39, "a": -0.056}, "volume_above_measured_percent": -2.2, "vCPU_hours": 0.046, "longest_run": "Our DFT code, LDA single point (6 atoms, 7×7×7 k-mesh, spin-polarised, light settings): 7 s on 4 vCPUs (AMD EPYC)"}], "GGAs": [{"method": "BLYP", "program": "our DFT code", "values": {"volume": 18.97, "a": 7.692}, "minus_measured": {"volume": 1.39, "a": 0.192}, "volume_above_measured_percent": 7.9, "vCPU_hours": 0.054, "longest_run": "Our DFT code, BLYP single point (6 atoms, 9×9×9 k-mesh): 10 s on 4 vCPUs (AMD EPYC)"}, {"method": "PBE", "program": "VASP 6.6.1", "values": {"volume": 18.14, "a": 7.58}, "minus_measured": {"volume": 0.56, "a": 0.08}, "volume_above_measured_percent": 3.2}, {"method": "PBE", "program": "our DFT code", "values": {"volume": 18.15, "a": 7.58}, "minus_measured": {"volume": 0.57, "a": 0.08}, "volume_above_measured_percent": 3.2, "vCPU_hours": 0.05, "longest_run": "Our DFT code, PBE single point (6 atoms, 9×9×9 k-mesh): 8 s on 4 vCPUs (AMD EPYC)"}, {"method": "PBEsol", "program": "our DFT code", "values": {"volume": 17.53, "a": 7.493}, "minus_measured": {"volume": -0.05, "a": -0.007}, "volume_above_measured_percent": -0.3, "vCPU_hours": 0.049, "longest_run": "Our DFT code, PBEsol single point (6 atoms, 7×7×7 k-mesh, spin-polarised, light settings): 8 s on 4 vCPUs (AMD EPYC)"}, {"method": "PBEsol", "program": "VASP 6.6.1", "values": {"volume": 17.52, "a": 7.492}, "minus_measured": {"volume": -0.06, "a": -0.008}, "volume_above_measured_percent": -0.3}, {"method": "revPBE", "program": "our DFT code", "values": {"volume": 18.36, "a": 7.61}, "minus_measured": {"volume": 0.78, "a": 0.11}, "volume_above_measured_percent": 4.5, "vCPU_hours": 0.05, "longest_run": "Our DFT code, revPBE relaxation (6 atoms, 7×7×7 k-mesh, 5 steps): 7 s on 4 vCPUs (AMD EPYC)"}, {"method": "RPBE", "program": "our DFT code", "values": {"volume": 18.45, "a": 7.622}, "minus_measured": {"volume": 0.87, "a": 0.122}, "volume_above_measured_percent": 5.0, "vCPU_hours": 0.052, "longest_run": "Our DFT code, RPBE single point with band energies (6 atoms, 432 k-points, bands at 72 k-points): 9 s on 4 vCPUs (AMD EPYC)"}], "GGAs with dispersion forces": [{"method": "BEEF-vdW", "program": "VASP 6.6.1", "values": {"volume": 18.3, "a": 7.602}, "minus_measured": {"volume": 0.72, "a": 0.102}, "volume_above_measured_percent": 4.1}, {"method": "optB86b-vdW", "program": "VASP 6.6.1", "values": {"volume": 17.84, "a": 7.537}, "minus_measured": {"volume": 0.26, "a": 0.037}, "volume_above_measured_percent": 1.5}, {"method": "PBE+D3", "program": "our DFT code", "values": {"volume": 17.66, "a": 7.512}, "minus_measured": {"volume": 0.08, "a": 0.012}, "volume_above_measured_percent": 0.5, "vCPU_hours": 0.051, "longest_run": "Our DFT code, PBE+D3 single point (6 atoms, 1,024 k-points): 8 s on 4 vCPUs (AMD EPYC)"}, {"method": "rev-vdW-DF2", "program": "VASP 6.6.1", "values": {"volume": 17.87, "a": 7.542}, "minus_measured": {"volume": 0.29, "a": 0.042}, "volume_above_measured_percent": 1.7}, {"method": "revPBE+D3", "program": "our DFT code", "values": {"volume": 17.46, "a": 7.483}, "minus_measured": {"volume": -0.12, "a": -0.017}, "volume_above_measured_percent": -0.7, "vCPU_hours": 0.052, "longest_run": "Our DFT code, revPBE+D3 single point (6 atoms, 1,024 k-points): 9 s on 4 vCPUs (AMD EPYC)"}, {"method": "rVV10", "program": "VASP 6.6.1", "values": {"volume": 18.67, "a": 7.652}, "minus_measured": {"volume": 1.09, "a": 0.152}, "volume_above_measured_percent": 6.2}, {"method": "vdW-DF-cx", "program": "VASP 6.6.1", "values": {"volume": 17.61, "a": 7.505}, "minus_measured": {"volume": 0.03, "a": 0.005}, "volume_above_measured_percent": 0.2}, {"method": "vdW-DF2", "program": "VASP 6.6.1", "values": {"volume": 19.56, "a": 7.771}, "minus_measured": {"volume": 1.98, "a": 0.271}, "volume_above_measured_percent": 11.3}, {"method": "vdW-DF3-opt2", "program": "VASP 6.6.1", "values": {"volume": 17.82, "a": 7.534}, "minus_measured": {"volume": 0.24, "a": 0.034}, "volume_above_measured_percent": 1.4}], "meta-GGAs": [{"method": "LAK", "program": "VASP 6.6.1", "values": {"volume": 18.35, "a": 7.608}, "minus_measured": {"volume": 0.77, "a": 0.108}, "volume_above_measured_percent": 4.4}, {"method": "MS2", "program": "VASP 6.6.1", "values": {"volume": 17.58, "a": 7.5}, "minus_measured": {"volume": 0.0, "a": 0.0}, "volume_above_measured_percent": 0.0}, {"method": "revTPSS", "program": "VASP 6.6.1", "values": {"volume": 17.59, "a": 7.502}, "minus_measured": {"volume": 0.01, "a": 0.002}, "volume_above_measured_percent": 0.1}, {"method": "r²SCAN", "program": "our DFT code", "values": {"volume": 17.85, "a": 7.539}, "minus_measured": {"volume": 0.27, "a": 0.039}, "volume_above_measured_percent": 1.6, "vCPU_hours": 0.06, "longest_run": "Our DFT code, r²SCAN single point (6 atoms, 7×7×7 k-mesh, spin-polarised, light settings): 10 s on 4 vCPUs (AMD EPYC)"}, {"method": "r²SCAN", "program": "VASP 6.6.1", "values": {"volume": 17.85, "a": 7.539}, "minus_measured": {"volume": 0.27, "a": 0.039}, "volume_above_measured_percent": 1.6}, {"method": "r²SCAN", "program": "ABINIT 10.8.3", "values": {"volume": 17.89, "a": 7.544}, "minus_measured": {"volume": 0.31, "a": 0.044}, "volume_above_measured_percent": 1.8}, {"method": "r²SCAN+D3", "program": "our DFT code", "values": {"volume": 17.64, "a": 7.509}, "minus_measured": {"volume": 0.06, "a": 0.009}, "volume_above_measured_percent": 0.4, "vCPU_hours": 0.063, "longest_run": "Our DFT code, r²SCAN+D3 single point (6 atoms, 1,024 k-points): 9 s on 4 vCPUs (AMD EPYC)"}, {"method": "r²SCAN+D4", "program": "our DFT code", "values": {"volume": 17.71, "a": 7.519}, "minus_measured": {"volume": 0.13, "a": 0.019}, "volume_above_measured_percent": 0.7, "vCPU_hours": 0.063, "longest_run": "Our DFT code, r²SCAN+D4 single point (6 atoms, 1,024 k-points): 12 s on 4 vCPUs (AMD EPYC)"}, {"method": "r²SCAN+rVV10", "program": "our DFT code", "values": {"volume": 17.68, "a": 7.515}, "minus_measured": {"volume": 0.1, "a": 0.015}, "volume_above_measured_percent": 0.6, "vCPU_hours": 0.071, "longest_run": "Our DFT code, r²SCAN+rVV10 single point (6 atoms, 7×7×7 k-mesh, spin-polarised, light settings): 11 s on 4 vCPUs (AMD EPYC)"}, {"method": "SCAN", "program": "VASP 6.6.1", "values": {"volume": 17.47, "a": 7.484}, "minus_measured": {"volume": -0.11, "a": -0.016}, "volume_above_measured_percent": -0.6}], "hybrid functionals": [{"method": "B3LYP", "program": "our DFT code", "values": {"volume": 18.42, "a": 7.617}, "minus_measured": {"volume": 0.84, "a": 0.117}, "volume_above_measured_percent": 4.8, "vCPU_hours": 0.7, "longest_run": "Our DFT code, B3LYP relaxation (6 atoms, 5×5×5 k-mesh, 5 steps): 59 s on 16 vCPUs (AMD EPYC)"}, {"method": "HSE06", "program": "our DFT code", "values": {"volume": 17.68, "a": 7.514}, "minus_measured": {"volume": 0.1, "a": 0.014}, "volume_above_measured_percent": 0.6, "vCPU_hours": 0.56, "longest_run": "Our DFT code, HSE06 relaxation (6 atoms, 5×5×5 k-mesh, 4 steps): 57 s on 16 vCPUs (Intel Xeon)"}, {"method": "HSE06", "program": "VASP 6.6.1", "values": {"volume": 17.7, "a": 7.517}, "minus_measured": {"volume": 0.12, "a": 0.017}, "volume_above_measured_percent": 0.7}, {"method": "HSE06+D3", "program": "our DFT code", "values": {"volume": 17.04, "a": 7.422}, "minus_measured": {"volume": -0.54, "a": -0.078}, "volume_above_measured_percent": -3.1, "vCPU_hours": 0.59, "longest_run": "Our DFT code, HSE06+D3 relaxation (6 atoms, 5×5×5 k-mesh, 5 steps): 48 s on 16 vCPUs (AMD EPYC)"}, {"method": "HSEsol", "program": "our DFT code", "values": {"volume": 17.31, "a": 7.461}, "minus_measured": {"volume": -0.27, "a": -0.039}, "volume_above_measured_percent": -1.6, "vCPU_hours": 0.59, "longest_run": "Our DFT code, HSEsol relaxation (6 atoms, 5×5×5 k-mesh, 5 steps): 71 s on 16 vCPUs (Intel Xeon)"}, {"method": "PBE0", "program": "our DFT code", "values": {"volume": 17.7, "a": 7.517}, "minus_measured": {"volume": 0.12, "a": 0.017}, "volume_above_measured_percent": 0.7, "vCPU_hours": 0.81, "longest_run": "Our DFT code, PBE0 single point (6 atoms, 5×5×5 k-mesh, spin-polarised): 73 s on 16 vCPUs (Intel Xeon)"}, {"method": "r²SCAN0", "program": "our DFT code", "values": {"volume": 17.54, "a": 7.495}, "minus_measured": {"volume": -0.04, "a": -0.005}, "volume_above_measured_percent": -0.2, "vCPU_hours": 1.4, "longest_run": "Our DFT code, r²SCAN0 single point (6 atoms, 5×5×5 k-mesh, spin-polarised): 2.7 min on 16 vCPUs (Intel Xeon)"}, {"method": "r²SCANh", "program": "our DFT code", "values": {"volume": 17.73, "a": 7.521}, "minus_measured": {"volume": 0.15, "a": 0.021}, "volume_above_measured_percent": 0.9, "vCPU_hours": 1.3, "longest_run": "Our DFT code, r²SCANh relaxation (6 atoms, 5×5×5 k-mesh, 4 steps): 2.2 min on 16 vCPUs (Intel Xeon)"}]}, "without_a_value": [{"methods": ["AM05 in VASP"], "why": "Our set-up doesn't run it."}, {"methods": ["optB88-vdW in VASP"], "why": "Our set-up doesn't run it."}, {"methods": ["r²SCAN-L in VASP"], "why": "Our set-up doesn't run it."}, {"methods": ["OFR2 in VASP"], "why": "Our set-up doesn't run it."}]}